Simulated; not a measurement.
{"formula": "HoPO4", "space_group": "I4_1/amd", "property": "heat capacity and entropy", "units": {"heat capacity": "J/(K·mol of atoms)"}, "notes": ["A measured heat capacity is at constant pressure, and so tends to lie above one at constant volume. It also includes any share of the spins and of the conduction electrons.", "The starting structure is a measured one from the Crystallography Open Database, with 12 atoms in the primitive cell.", "Our PAW files hold the 4f electrons of Ho in the core, as those of a trivalent ion, so its 4f moments and levels are left out unless a method treats that shell by name.", "A method without structure_from relaxed the crystal itself. Its time sums all of its runs on this crystal, with any search of magnetic orders. A method with structure_from starts from that ground state, whose runs its time leaves out, and so does one with relaxed_again_from, which then relaxes the crystal by its own method. Runs on elements and free atoms, which many crystals share, are mostly left out too. Machines differ, so like runs' times can differ severalfold. K-points are counted before symmetry."], "measured": [{"quantity": "heat capacity", "value": 17.02, "conditions": "at 298 K, by adiabatic calorimetry", "source": "assessed by Gysi et al., Chemical Geology, 2021"}], "calculated": {"learned potentials": [{"method": "PET-OMat, harmonic, at constant volume, on a structure that the potential relaxed and DFT didn't, at 298 K", "program": "the learned potential PET-OMat", "relaxed_again_from": "r²SCAN", "calculation": "harmonic phonons in a learned potential", "values": {"heat capacity": 16.9}, "minus_measured": {"heat capacity": -0.1}, "vCPU_hours": 0.042, "longest_run": "phonopy, phonon spectrum and thermal properties from given force constants (12 atoms): 2 s on 4 vCPUs (AMD EPYC)"}, {"method": "PET-OMat, quasi-harmonic to first order, at constant pressure, on a structure that the potential relaxed and DFT didn't, at 300 K", "program": "the learned potential PET-OMat", "relaxed_again_from": "r²SCAN", "calculation": "quasi-harmonic phonons in a learned potential", "values": {"heat capacity": 17.1}, "minus_measured": {"heat capacity": 0.1}, "vCPU_hours": 0.094, "longest_run": "The learned potential PET-OMat, relaxation, and quasi-harmonic phonons in supercells (12-atom unit cell): 71 s on 4 vCPUs (AMD EPYC)"}], "GGAs": [{"method": "PBEsol, harmonic, at constant volume, at 298 K, on the crystal relaxed again in that", "program": "dft", "relaxed_again_from": "r²SCAN", "calculation": "harmonic phonons", "values": {"heat capacity": 16.7}, "minus_measured": {"heat capacity": -0.3}, "vCPU_hours": 0.69, "longest_run": "PBEsol DFPT permittivity and Born charges with their ground state (12 atoms, 4×4×4 k-mesh): 48 s on 4 vCPUs (Intel Xeon)"}, {"method": "PBEsol, quasi-harmonic to first order, at constant pressure, with the electrons' part, if any, at 300 K, on the crystal relaxed again in that", "program": "The DFT code; the learned potential PET-OMat", "relaxed_again_from": "r²SCAN", "calculation": "quasi-harmonic phonons", "notes": ["Learned potentials only chose its wavevectors and screened its stability."], "values": {"heat capacity": 16.9}, "minus_measured": {"heat capacity": -0.1}, "vCPU_hours": 2.1, "longest_run": "PBEsol single point (48 atoms, 16 k-points): 72 s on 4 vCPUs (Intel Xeon)"}], "meta-GGAs": [{"method": "r²SCAN, harmonic, at constant volume, at 298 K", "program": "dft", "structure_from": "r²SCAN", "calculation": "harmonic phonons", "values": {"heat capacity": 16.5}, "minus_measured": {"heat capacity": -0.5}, "vCPU_hours": 1.2, "longest_run": "r²SCAN DFPT permittivity and Born charges with their ground state (12 atoms, 4×4×4 k-mesh): 92 s on 4 vCPUs (Intel Xeon)"}, {"method": "r²SCAN, quasi-harmonic to first order, at constant pressure, with the electrons' part, if any, at 300 K", "program": "The DFT code; the learned potential PET-OMat", "structure_from": "r²SCAN", "calculation": "quasi-harmonic phonons", "notes": ["Learned potentials only chose its wavevectors and screened its stability."], "values": {"heat capacity": 16.6}, "minus_measured": {"heat capacity": -0.4}, "vCPU_hours": 3.1, "longest_run": "r²SCAN single point (24 atoms, 36 k-points): 46 s on 4 vCPUs (Intel Xeon)"}]}, "without_a_value": [{"methods": ["quasi-harmonic phonons in a learned potential (potential: PET-MAD), on r²SCAN", "harmonic phonons in a learned potential (potential: PET-MAD), on r²SCAN"]}, {"methods": ["quasi-harmonic phonons in a learned potential (potential: PET-OMAD), on r²SCAN", "harmonic phonons in a learned potential (potential: PET-OMAD), on r²SCAN"]}]}